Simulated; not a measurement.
{"formula": "LiI", "space_group": "Fm-3m", "property": "thermal expansion", "units": {"linear thermal expansion": "10⁻⁶/K"}, "notes": ["The starting structure is a measured one from the Crystallography Open Database, with 2 atoms in the primitive cell.", "A method without structure_from relaxed the crystal itself. Its time sums all of its runs on this crystal, with any search of magnetic orders. A method with structure_from starts from that ground state, whose runs its time leaves out, and so does one with relaxed_again_from, which then relaxes the crystal by its own method. Runs on elements and free atoms, which many crystals share, are mostly left out too. Machines differ, so like runs' times can differ severalfold. K-points are counted before symmetry."], "measured": [{"quantity": "linear thermal expansion", "value": 59.4, "conditions": "at room temperature", "source": "quoted by Li, Journal of Physical and Chemical Reference Data, 1976"}, {"quantity": "Grüneisen parameter", "value": 2.22, "conditions": "at 298 K", "source": "quoted by Belomestnykh et al., 2004"}], "calculated": {"learned potentials": [{"method": "PET-OMAD, quasi-harmonic to first order, on a structure that the potential relaxed and DFT didn't, at 300 K", "program": "the learned potential PET-OMAD", "relaxed_again_from": "r²SCAN+rVV10", "calculation": "quasi-harmonic phonons in a learned potential", "notes": ["This first-order formula was chosen here over the full quasi-harmonic one because it matched measured expansions better, and this crystal may have been among those compared."], "values": {"linear thermal expansion": 49.4, "Grüneisen parameter": 1.99}, "minus_measured": {"linear thermal expansion": -10.0, "Grüneisen parameter": -0.23}, "vCPU_hours": 0.033, "longest_run": "The learned potential PET-OMAD, relaxation, and quasi-harmonic phonons in supercells (2-atom unit cell): 22 s on 4 vCPUs (AMD EPYC)"}], "GGAs": [{"method": "PBEsol, quasi-harmonic to first order, at 300 K, on the crystal relaxed again in that", "program": "The DFT code; the learned potential PET-OMAD; the learned potential PET-MAD; the learned potential PET-OMat", "relaxed_again_from": "r²SCAN+rVV10", "calculation": "quasi-harmonic phonons", "notes": ["Learned potentials only chose its wavevectors and screened its stability.", "This first-order formula was chosen here over the full quasi-harmonic one because it matched measured expansions better, and this crystal may have been among those compared."], "values": {"linear thermal expansion": 50.6, "Grüneisen parameter": 2.12}, "minus_measured": {"linear thermal expansion": -8.8, "Grüneisen parameter": -0.1}, "vCPU_hours": 0.24, "longest_run": "PBEsol single point (8 atoms, 4×4×4 k-mesh): 15 s on 4 vCPUs (Intel Xeon)"}], "meta-GGAs": [{"method": "r²SCAN+rVV10, quasi-harmonic to first order, at 300 K", "program": "The DFT code; the learned potential PET-OMAD; the learned potential PET-MAD; the learned potential PET-OMat", "structure_from": "r²SCAN+rVV10", "calculation": "quasi-harmonic phonons", "notes": ["Learned potentials only chose its wavevectors and screened its stability.", "This first-order formula was chosen here over the full quasi-harmonic one because it matched measured expansions better, and this crystal may have been among those compared."], "values": {"linear thermal expansion": 50.4, "Grüneisen parameter": 2.19}, "minus_measured": {"linear thermal expansion": -9.0, "Grüneisen parameter": -0.03}, "vCPU_hours": 1.4, "longest_run": "r²SCAN+rVV10 single point (8 atoms, 4×4×4 k-mesh): 3.8 min on 4 vCPUs (Intel Xeon)"}]}, "without_a_value": [{"methods": ["quasi-harmonic phonons in a learned potential (potential: PET-MAD)", "quasi-harmonic phonons in a learned potential (potential: PET-OMat)"], "why": "It ran, and gave no value of this that we count. Its report says: The expansion isn't settled, since some modes change so steeply with strain that the approximation fails by 300 K, as it does near a soft mode or in a very anharmonic crystal."}]}